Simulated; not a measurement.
{"formula": "Ta", "space_group": "Im-3m", "property": "cell", "units": {"volume": "Å³ per atom", "a": "Å"}, "notes": ["The measured volume is a single paper's, mostly at room temperature, and other papers' can differ from it by 1 or 2%.", "A calculated cell leaves out zero-point and thermal expansion, unless its method names them.", "The starting structure is a measured one from the Crystallography Open Database, with 1 atom in the primitive cell.", "Each ground state has the lowest of a few collinear magnetic orders, which needn't be the real crystal's.", "A method without structure_from relaxed the crystal itself. Its time sums all of its runs on this crystal, with any search of magnetic orders. A method with structure_from starts from that ground state, whose runs its time leaves out, and so does one with relaxed_again_from, which then relaxes the crystal by its own method. Runs on elements and free atoms, which many crystals share, are mostly left out too. Machines differ, so like runs' times can differ severalfold. K-points are counted before symmetry."], "measured": [{"quantity": "volume", "value": 18.02, "conditions": "at an unlisted temperature", "source": "Mueller, Scripta Metallurgica, 1977; COD 1541266"}, {"quantity": "a", "value": 3.303, "conditions": "at an unlisted temperature", "source": "Mueller, Scripta Metallurgica, 1977; COD 1541266"}], "calculated": {"the local density approximation": [{"method": "LDA", "program": "our DFT code", "values": {"volume": 17.21, "a": 3.253}, "minus_measured": {"volume": -0.81, "a": -0.05}, "volume_above_measured_percent": -4.5, "magnetic_order": "none", "vCPU_hours": 0.021, "longest_run": "Our DFT code, LDA relaxation (1 atom, 24×24×24 k-mesh, 4 steps): 4 s on 4 vCPUs (AMD EPYC)"}], "GGAs": [{"method": "AM05", "program": "VASP 6.6.1", "values": {"volume": 17.6, "a": 3.277}, "minus_measured": {"volume": -0.42, "a": -0.026}, "volume_above_measured_percent": -2.3, "magnetic_order": "none"}, {"method": "BLYP", "program": "our DFT code", "values": {"volume": 18.86, "a": 3.353}, "minus_measured": {"volume": 0.84, "a": 0.05}, "volume_above_measured_percent": 4.7, "magnetic_order": "none", "vCPU_hours": 0.021, "longest_run": "Our DFT code, BLYP single point (2 atoms, 2,048 k-points, spin-polarised, light settings): 4 s on 4 vCPUs (AMD EPYC)"}, {"method": "PBE", "program": "our DFT code", "values": {"volume": 18.29, "a": 3.319}, "minus_measured": {"volume": 0.27, "a": 0.016}, "volume_above_measured_percent": 1.5, "magnetic_order": "none", "vCPU_hours": 0.022, "longest_run": "Our DFT code, PBE relaxation (1 atom, 17×17×17 k-mesh, 5 steps): 5 s on 4 vCPUs (AMD EPYC)"}, {"method": "PBEsol", "program": "our DFT code", "values": {"volume": 17.68, "a": 3.282}, "minus_measured": {"volume": -0.34, "a": -0.021}, "volume_above_measured_percent": -1.9, "magnetic_order": "none", "vCPU_hours": 0.018, "longest_run": "Our DFT code, PBEsol single point (2 atoms, 2,048 k-points, spin-polarised, light settings): 3 s on 4 vCPUs (AMD EPYC)"}, {"method": "revPBE", "program": "our DFT code", "values": {"volume": 18.52, "a": 3.333}, "minus_measured": {"volume": 0.5, "a": 0.03}, "volume_above_measured_percent": 2.8, "magnetic_order": "none", "vCPU_hours": 0.021, "longest_run": "Our DFT code, revPBE single point (2 atoms, 2,048 k-points, spin-polarised, light settings): 4 s on 4 vCPUs (AMD EPYC)"}, {"method": "RPBE", "program": "our DFT code", "values": {"volume": 18.61, "a": 3.339}, "minus_measured": {"volume": 0.59, "a": 0.036}, "volume_above_measured_percent": 3.3, "magnetic_order": "none", "vCPU_hours": 0.019, "longest_run": "Our DFT code, RPBE single point (2 atoms, 2,048 k-points, spin-polarised, light settings): 4 s on 4 vCPUs (AMD EPYC)"}, {"method": "PBEsol, at 300 K with vibrations, on the crystal relaxed again in that", "program": "Our DFT code; the learned potential PET-OMAD; the learned potential PET-MAD; the learned potential PET-OMat", "relaxed_again_from": "r²SCAN", "calculation": "quasi-harmonic phonons", "notes": ["Learned potentials only chose its wavevectors and screened its stability."], "values": {"volume": 17.79}, "details": {"volume": "and 17.68 without them"}, "minus_measured": {"volume": -0.23}, "vCPU_hours": 0.22, "longest_run": "Our DFT code, PBEsol single point (8 atoms, 196 k-points): 12 s on 4 vCPUs (AMD EPYC)"}], "GGAs with dispersion forces": [{"method": "BEEF-vdW", "program": "VASP 6.6.1", "values": {"volume": 18.35, "a": 3.323}, "minus_measured": {"volume": 0.33, "a": 0.02}, "volume_above_measured_percent": 1.8, "magnetic_order": "none"}, {"method": "optB86b-vdW", "program": "VASP 6.6.1", "values": {"volume": 17.88, "a": 3.295}, "minus_measured": {"volume": -0.14, "a": -0.008}, "volume_above_measured_percent": -0.7, "magnetic_order": "none"}, {"method": "optB88-vdW", "program": "VASP 6.6.1", "values": {"volume": 18.11, "a": 3.309}, "minus_measured": {"volume": 0.09, "a": 0.006}, "volume_above_measured_percent": 0.5, "magnetic_order": "none"}, {"method": "PBE+D3", "program": "our DFT code", "values": {"volume": 17.75, "a": 3.286}, "minus_measured": {"volume": -0.27, "a": -0.017}, "volume_above_measured_percent": -1.5, "magnetic_order": "none", "vCPU_hours": 0.019, "longest_run": "Our DFT code, PBE+D3 relaxation (1 atom, 23×23×23 k-mesh, 4 steps): 4 s on 4 vCPUs (AMD EPYC)"}, {"method": "rev-vdW-DF2", "program": "VASP 6.6.1", "values": {"volume": 17.92, "a": 3.297}, "minus_measured": {"volume": -0.1, "a": -0.006}, "volume_above_measured_percent": -0.6, "magnetic_order": "none"}, {"method": "revPBE+D3", "program": "our DFT code", "values": {"volume": 17.55, "a": 3.274}, "minus_measured": {"volume": -0.47, "a": -0.029}, "volume_above_measured_percent": -2.6, "magnetic_order": "none", "vCPU_hours": 0.026, "longest_run": "Our DFT code, revPBE+D3 relaxation (1 atom, 17×17×17 k-mesh, 6 steps): 6 s on 4 vCPUs (AMD EPYC)"}, {"method": "rVV10", "program": "VASP 6.6.1", "values": {"volume": 18.61, "a": 3.339}, "minus_measured": {"volume": 0.59, "a": 0.036}, "volume_above_measured_percent": 3.3, "magnetic_order": "none"}, {"method": "vdW-DF-cx", "program": "VASP 6.6.1", "values": {"volume": 17.69, "a": 3.283}, "minus_measured": {"volume": -0.33, "a": -0.02}, "volume_above_measured_percent": -1.8, "magnetic_order": "none"}, {"method": "vdW-DF2", "program": "VASP 6.6.1", "values": {"volume": 19.26, "a": 3.377}, "minus_measured": {"volume": 1.24, "a": 0.074}, "volume_above_measured_percent": 6.9, "magnetic_order": "none"}, {"method": "vdW-DF3-opt2", "program": "VASP 6.6.1", "values": {"volume": 17.87, "a": 3.294}, "minus_measured": {"volume": -0.15, "a": -0.009}, "volume_above_measured_percent": -0.8, "magnetic_order": "none"}], "meta-GGAs": [{"method": "LAK", "program": "VASP 6.6.1", "values": {"volume": 18.9, "a": 3.356}, "minus_measured": {"volume": 0.88, "a": 0.053}, "volume_above_measured_percent": 4.9, "magnetic_order": "none"}, {"method": "MS2", "program": "VASP 6.6.1", "values": {"volume": 17.57, "a": 3.276}, "minus_measured": {"volume": -0.45, "a": -0.027}, "volume_above_measured_percent": -2.5, "magnetic_order": "none"}, {"method": "OFR2", "program": "VASP 6.6.1", "values": {"volume": 17.73, "a": 3.285}, "minus_measured": {"volume": -0.29, "a": -0.018}, "volume_above_measured_percent": -1.6, "magnetic_order": "none"}, {"method": "revTPSS", "program": "VASP 6.6.1", "values": {"volume": 17.67, "a": 3.281}, "minus_measured": {"volume": -0.35, "a": -0.022}, "volume_above_measured_percent": -1.9, "magnetic_order": "none"}, {"method": "r²SCAN", "program": "our DFT code", "values": {"volume": 18.05, "a": 3.305}, "minus_measured": {"volume": 0.03, "a": 0.002}, "volume_above_measured_percent": 0.2, "magnetic_order": "none", "vCPU_hours": 0.041, "longest_run": "Our DFT code, r²SCAN single point (2 atoms, 2,048 k-points, spin-polarised, light settings): 10 s on 4 vCPUs (Intel Xeon)"}, {"method": "r²SCAN", "program": "VASP 6.6.1", "values": {"volume": 18.02, "a": 3.303}, "minus_measured": {"volume": 0.0, "a": 0.0}, "volume_above_measured_percent": 0.0, "magnetic_order": "none"}, {"method": "r²SCAN+D3", "program": "our DFT code", "values": {"volume": 17.8, "a": 3.29}, "minus_measured": {"volume": -0.22, "a": -0.013}, "volume_above_measured_percent": -1.2, "magnetic_order": "none", "vCPU_hours": 0.032, "longest_run": "Our DFT code, r²SCAN+D3 single point (2 atoms, 2,048 k-points, spin-polarised, light settings): 7 s on 4 vCPUs (AMD EPYC)"}, {"method": "r²SCAN+D4", "program": "our DFT code", "values": {"volume": 17.98, "a": 3.301}, "minus_measured": {"volume": -0.04, "a": -0.002}, "volume_above_measured_percent": -0.2, "magnetic_order": "none", "vCPU_hours": 0.03, "longest_run": "Our DFT code, r²SCAN+D4 single point (2 atoms, 2,048 k-points, spin-polarised, light settings): 8 s on 4 vCPUs (AMD EPYC)"}, {"method": "r²SCAN+rVV10", "program": "our DFT code", "values": {"volume": 17.88, "a": 3.295}, "minus_measured": {"volume": -0.14, "a": -0.008}, "volume_above_measured_percent": -0.7, "magnetic_order": "none", "vCPU_hours": 0.041, "longest_run": "Our DFT code, r²SCAN+rVV10 single point (2 atoms, 2,048 k-points, spin-polarised, light settings): 9 s on 4 vCPUs (AMD EPYC)"}, {"method": "SCAN", "program": "VASP 6.6.1", "values": {"volume": 17.52, "a": 3.272}, "minus_measured": {"volume": -0.5, "a": -0.031}, "volume_above_measured_percent": -2.8, "magnetic_order": "none"}, {"method": "r²SCAN, at 300 K with vibrations", "program": "Our DFT code; the learned potential PET-OMAD; the learned potential PET-MAD; the learned potential PET-OMat", "structure_from": "r²SCAN", "calculation": "quasi-harmonic phonons", "notes": ["Learned potentials only chose its wavevectors and screened its stability."], "values": {"volume": 18.16}, "details": {"volume": "and 18.05 without them"}, "minus_measured": {"volume": 0.14}, "vCPU_hours": 0.68, "longest_run": "Our DFT code, r²SCAN single point (8 atoms, 200 k-points): 50 s on 4 vCPUs (AMD EPYC)"}], "hybrid functionals": [{"method": "B3LYP", "program": "our DFT code", "values": {"volume": 18.48, "a": 3.331}, "minus_measured": {"volume": 0.46, "a": 0.028}, "volume_above_measured_percent": 2.6, "magnetic_order": "none", "vCPU_hours": 1.3, "longest_run": "Our DFT code, B3LYP relaxation (1 atom, 14×14×14 k-mesh, 5 steps): 2.4 min on 16 vCPUs (AMD EPYC)"}, {"method": "HSE06", "program": "our DFT code", "values": {"volume": 18.06, "a": 3.306}, "minus_measured": {"volume": 0.04, "a": 0.003}, "volume_above_measured_percent": 0.2, "magnetic_order": "none", "vCPU_hours": 0.8, "longest_run": "Our DFT code, HSE06 relaxation (1 atom, 14×14×14 k-mesh, 4 steps): 86 s on 16 vCPUs (AMD EPYC)"}, {"method": "HSE06+D3", "program": "our DFT code", "values": {"volume": 17.25, "a": 3.256}, "minus_measured": {"volume": -0.77, "a": -0.047}, "volume_above_measured_percent": -4.2, "magnetic_order": "none", "vCPU_hours": 0.98, "longest_run": "Our DFT code, HSE06+D3 relaxation (1 atom, 14×14×14 k-mesh, 6 steps): 1.7 min on 16 vCPUs (Intel Xeon)"}, {"method": "HSEsol", "program": "our DFT code", "values": {"volume": 17.64, "a": 3.28}, "minus_measured": {"volume": -0.38, "a": -0.023}, "volume_above_measured_percent": -2.1, "magnetic_order": "none", "vCPU_hours": 0.71, "longest_run": "Our DFT code, HSEsol relaxation (1 atom, 14×14×14 k-mesh, 5 steps): 62 s on 16 vCPUs (Intel Xeon)"}, {"method": "PBE0", "program": "our DFT code", "values": {"volume": 18.06, "a": 3.306}, "minus_measured": {"volume": 0.04, "a": 0.003}, "volume_above_measured_percent": 0.2, "magnetic_order": "none, undecided", "vCPU_hours": 18, "longest_run": "Our DFT code, PBE0 single point, with its SCF unconverged (1 atom, 20×20×20 k-mesh, spin-polarised): 19 min on 16 vCPUs (Intel Xeon)"}, {"method": "r²SCAN0", "program": "our DFT code", "values": {"volume": 18.02, "a": 3.303}, "minus_measured": {"volume": 0.0, "a": 0.0}, "volume_above_measured_percent": 0.0, "magnetic_order": "ferromagnetic, too faint to trust", "vCPU_hours": 2.6, "longest_run": "Our DFT code, r²SCAN0 relaxation (1 atom, 14×14×14 k-mesh, spin-polarised, 4 steps): 5.0 min on 16 vCPUs (Intel Xeon)"}, {"method": "r²SCANh", "program": "our DFT code", "values": {"volume": 17.96, "a": 3.3}, "minus_measured": {"volume": -0.06, "a": -0.003}, "volume_above_measured_percent": -0.3, "magnetic_order": "none", "vCPU_hours": 0.8, "longest_run": "Our DFT code, r²SCANh single point (1 atom, 14×14×14 k-mesh, spin-polarised): 75 s on 16 vCPUs (Intel Xeon)"}]}, "without_a_value": [{"methods": ["AFQMC on the volume, on r²SCAN in our DFT code"], "why": "Our set-up doesn't run it: AFQMC isn't set up for Ta, for want of an atomic dataset with which its Hartree–Fock and RPA parts are known to be sound."}]}